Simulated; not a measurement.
{"formula": "NbFe2", "space_group": "P6_3/mmc", "property": "formation and cohesive energy", "units": {"formation energy": "eV per atom", "cohesive energy": "eV per atom"}, "notes": ["A measured enthalpy of formation is usually for about 298 K, and from the elements in their standard states. It includes zero-point motion and the heat that the compound and its elements take up from 0 K, which a calculated formation energy leaves out.", "The starting structure is a calculated one from the Materials Project, with 12 atoms in the primitive cell.", "Each ground state has the lowest of a few collinear magnetic orders, which needn't be the real crystal's.", "A method without structure_from relaxed the crystal itself. Its time sums all of its runs on this crystal, with any search of magnetic orders. A method with structure_from starts from that ground state, whose runs its time leaves out, and so does one with relaxed_again_from, which then relaxes the crystal by its own method. Runs on elements and free atoms, which many crystals share, are mostly left out too. Machines differ, so like runs' times can differ severalfold. K-points are counted before symmetry."], "measured": [{"quantity": "enthalpy of formation", "value": -0.141, "conditions": "by drop solution calorimetry, taken here to be of the form with space group P6_3/mmc", "source": "Syutkin et al., Thermochimica Acta, 2016"}, {"quantity": "cohesive energy", "value": 5.51, "conditions": "as an enthalpy, which we made from the first enthalpy of formation above and the elements' measured enthalpies of atomisation at 298 K", "source": "for the elements, McBride et al., NASA Glenn Coefficients for Calculating Thermodynamic Properties of Individual Species, 2002", "remark": "Vibrations, and the free atoms' spin–orbit coupling, usually put such a value below the cohesive energy that is calculated without them, most of all with light or with heavy elements."}], "calculated": {"learned potentials": [{"method": "MACE-MPA-0 (a learned potential that was trained on PBE), at its own relaxed structure and not DFT's", "program": "UPET 0.3.1; MACE 0.3.16; ASE 3.30", "values": {"formation energy": -0.132}, "minus_measured": {"formation energy": 0.009}, "vCPU_hours": 0.47, "longest_run": "The learned potentials MACE-MPA-0, PET-MAD, PET-OMat and PET-OMATPES, relaxation in each (39 atoms): 51 s on 4 vCPUs (AMD EPYC)", "time_is_shared_with": ["PET-OMATPES", "PET-OMat"]}, {"method": "PET-OMat (a learned potential that was trained on PBE), at its own relaxed structure and not DFT's", "program": "UPET 0.3.1; MACE 0.3.16; ASE 3.30", "values": {"formation energy": -0.134}, "minus_measured": {"formation energy": 0.007}, "vCPU_hours": 0.47, "longest_run": "The learned potentials MACE-MPA-0, PET-MAD, PET-OMat and PET-OMATPES, relaxation in each (39 atoms): 51 s on 4 vCPUs (AMD EPYC)", "time_is_shared_with": ["PET-OMATPES", "MACE-MPA-0"]}, {"method": "PET-OMATPES (a learned potential that was trained on r²SCAN), at its own relaxed structure and not DFT's", "program": "UPET 0.3.1; MACE 0.3.16; ASE 3.30", "notes": ["In our tests against r²SCAN, PET-OMATPES's formation energies were typically 0.1 eV too high for each Fe (with a scatter of 0.15)."], "values": {"formation energy": 0.014}, "minus_measured": {"formation energy": 0.155}, "vCPU_hours": 0.47, "longest_run": "The learned potentials MACE-MPA-0, PET-MAD, PET-OMat and PET-OMATPES, relaxation in each (39 atoms): 51 s on 4 vCPUs (AMD EPYC)", "time_is_shared_with": ["PET-OMat", "MACE-MPA-0"]}], "the local density approximation": [{"method": "LDA", "program": "our DFT code", "notes": ["Its PAW files were made for PBE, and in tests two programs' LDA formation energies typically differed by 0.01 eV per atom, and by 0.02 in oxides."], "values": {"formation energy": -0.172}, "minus_measured": {"formation energy": -0.031}, "magnetic_order": "ferrimagnetic, undecided", "vCPU_hours": 16, "longest_run": "Our DFT code, LDA single point (12 atoms, 320 k-points, spin-polarised, light settings): 8.2 min on 4 vCPUs (Intel Xeon)"}], "GGAs": [{"method": "AM05", "program": "VASP 6.6.1", "values": {"formation energy": -0.185}, "minus_measured": {"formation energy": -0.044}, "magnetic_order": "ferrimagnetic, undecided", "notes_on_the_results": {"notes": ["Its formation energy is from bcc Nb (space group Im-3m) and hcp Fe (space group P6_3/mmc, antiferromagnetic in AM05, unlike the real metal; AM05 puts this form 46 meV per atom lower than bcc Fe)."]}}, {"method": "BLYP", "program": "our DFT code", "values": {"formation energy": -0.124}, "minus_measured": {"formation energy": 0.017}, "magnetic_order": "ferrimagnetic, undecided", "vCPU_hours": 13, "longest_run": "Our DFT code, BLYP single point (24 atoms, 160 k-points, spin-polarised, light settings): 6.0 min on 16 vCPUs (Intel Xeon)"}, {"method": "PBE", "program": "VASP 6.6.1", "values": {"formation energy": -0.155}, "minus_measured": {"formation energy": -0.014}, "magnetic_order": "ferrimagnetic, undecided"}, {"method": "PBE", "program": "our DFT code", "values": {"formation energy": -0.155}, "minus_measured": {"formation energy": -0.014}, "magnetic_order": "ferrimagnetic, undecided", "vCPU_hours": 16, "longest_run": "Our DFT code, PBE single point (12 atoms, 320 k-points, spin-polarised, light settings): 10 min on 4 vCPUs (Intel Xeon)"}, {"method": "PBEsol", "program": "our DFT code", "values": {"formation energy": -0.182}, "minus_measured": {"formation energy": -0.041}, "magnetic_order": "ferrimagnetic", "vCPU_hours": 15, "longest_run": "Our DFT code, PBEsol single point, with its SCF unconverged (12 atoms, 320 k-points, spin-polarised, light settings): 16 min on 4 vCPUs (Intel Xeon)", "notes_on_the_results": {"notes": ["Its formation energy is from bcc Nb (space group Im-3m) and hcp Fe (space group P6_3/mmc, antiferromagnetic in PBEsol, unlike the real metal; PBEsol puts this form 37 meV per atom lower than bcc Fe)."]}}, {"method": "PBEsol", "program": "VASP 6.6.1", "values": {"formation energy": -0.183}, "minus_measured": {"formation energy": -0.042}, "magnetic_order": "ferrimagnetic", "notes_on_the_results": {"notes": ["Its formation energy is from bcc Nb (space group Im-3m) and hcp Fe (space group P6_3/mmc, antiferromagnetic in PBEsol, unlike the real metal; PBEsol puts this form 36 meV per atom lower than bcc Fe)."]}}, {"method": "revPBE", "program": "our DFT code", "values": {"formation energy": -0.134}, "minus_measured": {"formation energy": 0.007}, "magnetic_order": "ferrimagnetic, undecided", "vCPU_hours": 16, "longest_run": "Our DFT code, revPBE single point (24 atoms, 160 k-points, spin-polarised, light settings): 7.4 min on 16 vCPUs (Intel Xeon)"}, {"method": "RPBE", "program": "our DFT code", "values": {"formation energy": -0.127}, "minus_measured": {"formation energy": 0.014}, "magnetic_order": "ferrimagnetic, undecided", "vCPU_hours": 16, "longest_run": "Our DFT code, RPBE single point (24 atoms, 160 k-points, spin-polarised, light settings): 11 min on 16 vCPUs (Intel Xeon)"}], "GGAs with dispersion forces": [{"method": "optB88-vdW", "program": "VASP 6.6.1", "values": {"formation energy": -0.159}, "minus_measured": {"formation energy": -0.018}, "magnetic_order": "ferrimagnetic"}, {"method": "PBE+D3", "program": "our DFT code", "values": {"formation energy": -0.177}, "minus_measured": {"formation energy": -0.036}, "magnetic_order": "ferrimagnetic", "vCPU_hours": 14, "longest_run": "Our DFT code, PBE+D3 single point (12 atoms, 320 k-points, spin-polarised, light settings): 5.9 min on 4 vCPUs (Intel Xeon)"}, {"method": "rev-vdW-DF2", "program": "VASP 6.6.1", "values": {"formation energy": -0.178}, "minus_measured": {"formation energy": -0.037}, "magnetic_order": "ferrimagnetic, undecided"}, {"method": "revPBE+D3", "program": "our DFT code", "values": {"formation energy": -0.171}, "minus_measured": {"formation energy": -0.03}, "magnetic_order": "ferrimagnetic", "vCPU_hours": 15, "longest_run": "Our DFT code, revPBE+D3 single point (12 atoms, 320 k-points, spin-polarised, light settings): 9.2 min on 4 vCPUs (Intel Xeon)"}, {"method": "rVV10", "program": "VASP 6.6.1", "values": {"formation energy": -0.169}, "minus_measured": {"formation energy": -0.028}, "magnetic_order": "ferrimagnetic, undecided"}, {"method": "vdW-DF-cx", "program": "VASP 6.6.1", "values": {"formation energy": -0.186}, "minus_measured": {"formation energy": -0.045}, "magnetic_order": "ferrimagnetic, undecided"}, {"method": "vdW-DF2", "program": "VASP 6.6.1", "values": {"formation energy": -0.125}, "minus_measured": {"formation energy": 0.016}, "magnetic_order": "ferrimagnetic, undecided"}, {"method": "vdW-DF3-opt2", "program": "VASP 6.6.1", "values": {"formation energy": -0.184}, "minus_measured": {"formation energy": -0.043}, "magnetic_order": "ferrimagnetic"}, {"method": "BEEF-vdW, with its ensemble's spread", "program": "VASP 6.6.1", "relaxed_again_from": "r²SCAN", "magnetic_order_of_its_ground_state": "ferromagnetic", "uncertainty_of_the_calculation": {"formation energy": 0.06}, "values": {"formation energy": -0.092}, "minus_measured": {"formation energy": 0.049}}], "meta-GGAs": [{"method": "LAK", "program": "VASP 6.6.1", "values": {"formation energy": 0.023}, "minus_measured": {"formation energy": 0.164}, "magnetic_order": "ferromagnetic"}, {"method": "MS2", "program": "VASP 6.6.1", "notes": ["In our tests on magnetic metals, MS2's runs in VASP on one structure settled in states up to 0.17 eV per atom apart."], "values": {"formation energy": -0.104}, "minus_measured": {"formation energy": 0.037}, "magnetic_order": "ferromagnetic"}, {"method": "revTPSS", "program": "VASP 6.6.1", "notes": ["In our tests this functional took one or more elements, which it isn't run on, to energies that seem too low by over 0.1 eV per atom. A compound could do the same."], "values": {"formation energy": -0.144}, "minus_measured": {"formation energy": -0.003}, "magnetic_order": "ferrimagnetic, undecided"}, {"method": "r²SCAN", "program": "our DFT code", "values": {"formation energy": -0.024, "cohesive energy": 5.28}, "minus_measured": {"formation energy": 0.117, "cohesive energy": -0.23}, "magnetic_order": "ferromagnetic", "vCPU_hours": 1.5, "longest_run": "Our DFT code, r²SCAN relaxation (24 atoms, 128 k-points, spin-polarised, 7 steps): 74 s on 16 vCPUs (Intel Xeon)"}, {"method": "r²SCAN", "program": "VASP 6.6.1", "values": {"formation energy": -0.029, "cohesive energy": 5.27}, "minus_measured": {"formation energy": 0.112, "cohesive energy": -0.24}, "magnetic_order": "ferromagnetic"}, {"method": "r²SCAN", "program": "ABINIT 10.8.3", "values": {"formation energy": -0.03}, "minus_measured": {"formation energy": 0.111}, "magnetic_order": "ferromagnetic"}, {"method": "r²SCAN+D3", "program": "our DFT code", "values": {"formation energy": -0.024}, "minus_measured": {"formation energy": 0.117}, "magnetic_order": "ferromagnetic", "vCPU_hours": 1.3, "longest_run": "Our DFT code, r²SCAN+D3 relaxation (12 atoms, 320 k-points, spin-polarised, 6 steps): 35 s on 16 vCPUs (Intel Xeon)"}, {"method": "r²SCAN+D4", "program": "our DFT code", "values": {"formation energy": -0.022}, "minus_measured": {"formation energy": 0.119}, "magnetic_order": "ferromagnetic", "vCPU_hours": 1.8, "longest_run": "Our DFT code, r²SCAN+D4 single point (12 atoms, 245 k-points, spin-polarised, light settings): 81 s on 4 vCPUs (Intel Xeon)"}, {"method": "r²SCAN+rVV10", "program": "our DFT code", "values": {"formation energy": -0.028, "cohesive energy": 5.57}, "minus_measured": {"formation energy": 0.113, "cohesive energy": 0.06}, "magnetic_order": "ferromagnetic", "vCPU_hours": 1.8, "longest_run": "Our DFT code, r²SCAN+rVV10 relaxation (24 atoms, 128 k-points, spin-polarised, 7 steps): 85 s on 16 vCPUs (AMD EPYC)"}], "hybrid functionals": [{"method": "B3LYP", "program": "our DFT code", "values": {"formation energy": 0.034}, "minus_measured": {"formation energy": 0.175}, "magnetic_order": "ferrimagnetic, undecided", "vCPU_hours": 96, "longest_run": "Our DFT code, B3LYP relaxation (24 atoms, 54 k-points, spin-polarised, 6 steps): 94 min on 32 vCPUs (Intel Xeon)"}, {"method": "HSE06", "program": "our DFT code", "values": {"formation energy": 0.036}, "minus_measured": {"formation energy": 0.177}, "magnetic_order": "ferrimagnetic", "vCPU_hours": 76, "longest_run": "Our DFT code, HSE06 relaxation (24 atoms, 54 k-points, spin-polarised, 8 steps): 1.9 h on 32 vCPUs (Intel Xeon)"}, {"method": "HSE06+D3", "program": "our DFT code", "values": {"formation energy": 0.061}, "minus_measured": {"formation energy": 0.202}, "magnetic_order": "ferrimagnetic", "vCPU_hours": 37, "longest_run": "Our DFT code, HSE06+D3 relaxation (24 atoms, 54 k-points, spin-polarised, 6 steps): 33 min on 32 vCPUs (AMD EPYC)"}, {"method": "HSEsol", "program": "our DFT code", "values": {"formation energy": 0.038}, "minus_measured": {"formation energy": 0.179}, "magnetic_order": "ferrimagnetic", "vCPU_hours": 102, "longest_run": "Our DFT code, HSEsol relaxation (24 atoms, 54 k-points, spin-polarised, 6 steps): 2.2 h on 32 vCPUs (Intel Xeon)"}, {"method": "PBE0", "program": "our DFT code", "values": {"formation energy": 0.023}, "minus_measured": {"formation energy": 0.164}, "magnetic_order": "ferrimagnetic", "vCPU_hours": 73, "longest_run": "Our DFT code, PBE0 relaxation (24 atoms, 54 k-points, spin-polarised, 6 steps): 64 min on 32 vCPUs (AMD EPYC)"}, {"method": "r²SCAN0", "program": "our DFT code", "values": {"formation energy": 0.005}, "minus_measured": {"formation energy": 0.146}, "magnetic_order": "ferrimagnetic", "vCPU_hours": 83, "longest_run": "Our DFT code, r²SCAN0 relaxation (24 atoms, 54 k-points, spin-polarised, 11 steps): 1.7 h on 32 vCPUs (AMD EPYC)"}, {"method": "r²SCANh", "program": "our DFT code", "values": {"formation energy": 0.022}, "minus_measured": {"formation energy": 0.163}, "magnetic_order": "ferromagnetic", "vCPU_hours": 35, "longest_run": "Our DFT code, r²SCANh relaxation (24 atoms, 54 k-points, spin-polarised, 6 steps): 36 min on 32 vCPUs (AMD EPYC)"}], "the RPA": [{"method": "RPA", "program": "VASP 6.6.1", "structure_from": "r²SCAN", "magnetic_order_of_its_ground_state": "ferromagnetic", "uncertainty_of_the_calculation": {"cohesive energy": 0.42}, "notes": ["In our two tests on magnetic alloys the RPA was no surer than r²SCAN: both came within 0.02 eV per atom of CoPt's measured formation enthalpy, and bound FePt about 0.1 too strongly.", "The RPA's orbitals, r²SCAN's and not PBEsol's, were chosen here partly because they matched measured energies and volumes slightly better, in tests that may have included this crystal."], "values": {"cohesive energy": 5.25}, "minus_measured": {"cohesive energy": -0.26}}]}, "without_a_value": [{"methods": ["BEEF-vdW in VASP", "OFR2 in VASP"], "why": "It gave no result. The electrons did not reach self-consistency."}, {"methods": ["optB86b-vdW in VASP"], "why": "It ran, and gave no value of this that we count. Its report says: Elemental Fe couldn't be calculated in optB86b-vdW, so there is no formation energy."}, {"methods": ["PBE+U in our DFT code"], "why": "Our set-up doesn't run it: PBE+U's Hubbard U and elements' energies were fitted to oxides, and don't hold in an alloy."}, {"methods": ["SCAN in VASP"], "why": "Our set-up doesn't run it."}, {"methods": ["AFQMC on cohesion, on r²SCAN in our DFT code"], "why": "Our set-up doesn't run it: As it's set up here, AFQMC walks closed shells at one k-point, so it takes only an insulator without moments, and this crystal isn't one."}, {"methods": ["diffusion Monte Carlo on cohesion, on r²SCAN in our DFT code"], "why": "Our set-up doesn't run it: As it's set up here, diffusion Monte Carlo takes only an insulator without moments, and this crystal isn't one."}]}